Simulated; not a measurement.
{"formula": "LaNi5", "space_group": "P6/mmm", "property": "Sommerfeld coefficient", "units": {"Sommerfeld coefficient": "mJ/(mol K²)"}, "notes": ["A measured coefficient includes the enhancement of the electrons' mass by phonons and by spin fluctuations.", "The measured volume is a single paper's, mostly at room temperature, and other papers' can differ from it by 1 or 2%.", "A value from a ground state's bands leaves out spin–orbit coupling.", "The starting structure is a measured one from the Crystallography Open Database, with 6 atoms in the primitive cell.", "Each ground state has the lowest of a few collinear magnetic orders, which needn't be the real crystal's.", "A method without structure_from relaxed the crystal itself. Its time sums all of its runs on this crystal, with any search of magnetic orders. A method with structure_from starts from that ground state, whose runs its time leaves out, and so does one with relaxed_again_from, which then relaxes the crystal by its own method. Runs on elements and free atoms, which many crystals share, are mostly left out too. Machines differ, so like runs' times can differ severalfold. K-points are counted before symmetry."], "measured": [{"quantity": "Sommerfeld coefficient", "value": 34.3, "source": "quoted by Al Alam et al., Solid State Sciences, 2009"}], "calculated": {"the local density approximation": [{"method": "LDA's bands alone, averaged over about 0.1 eV", "program": "our DFT code", "qualified_as": {"Sommerfeld coefficient": "in its own ferromagnetic order"}, "values": {"Sommerfeld coefficient": 18.1}, "minus_measured": {"Sommerfeld coefficient": -16.2}, "volume_above_measured_percent": -8.7, "magnetic_order": "ferromagnetic, too faint to trust", "vCPU_hours": 0.32, "longest_run": "Our DFT code, LDA single point (12 atoms, 288 k-points, spin-polarised, light settings): 55 s on 4 vCPUs (Intel Xeon)"}], "GGAs": [{"method": "AM05's bands alone, averaged over about 0.1 eV", "program": "VASP 6.6.1", "qualified_as": {"Sommerfeld coefficient": "in its own ferromagnetic order"}, "values": {"Sommerfeld coefficient": 13.6}, "minus_measured": {"Sommerfeld coefficient": -20.7}, "volume_above_measured_percent": -5.7, "magnetic_order": "ferromagnetic, undecided"}, {"method": "BLYP's bands alone, averaged over about 0.1 eV", "program": "our DFT code", "qualified_as": {"Sommerfeld coefficient": "in its own ferromagnetic order"}, "values": {"Sommerfeld coefficient": 12.2}, "minus_measured": {"Sommerfeld coefficient": -22.1}, "volume_above_measured_percent": 4.9, "magnetic_order": "ferromagnetic", "vCPU_hours": 0.5, "longest_run": "Our DFT code, BLYP single point (6 atoms, 441 k-points, spin-polarised, light settings): 1.8 min on 4 vCPUs (Intel Xeon)"}, {"method": "PBE's bands alone, averaged over about 0.1 eV", "program": "our DFT code", "qualified_as": {"Sommerfeld coefficient": "in its own ferromagnetic order"}, "values": {"Sommerfeld coefficient": 11.9}, "minus_measured": {"Sommerfeld coefficient": -22.4}, "volume_above_measured_percent": -0.5, "magnetic_order": "ferromagnetic", "vCPU_hours": 0.37, "longest_run": "Our DFT code, PBE single point (6 atoms, 441 k-points, spin-polarised, light settings): 78 s on 4 vCPUs (AMD EPYC)"}, {"method": "PBEsol's bands alone, averaged over about 0.1 eV", "program": "our DFT code", "qualified_as": {"Sommerfeld coefficient": "in its own ferromagnetic order"}, "values": {"Sommerfeld coefficient": 13.0}, "minus_measured": {"Sommerfeld coefficient": -21.3}, "volume_above_measured_percent": -5.4, "magnetic_order": "ferromagnetic, undecided", "vCPU_hours": 0.58, "longest_run": "Our DFT code, PBEsol single point (6 atoms, 441 k-points, spin-polarised, light settings): 61 s on 4 vCPUs (Intel Xeon)"}, {"method": "revPBE's bands alone, averaged over about 0.1 eV", "program": "our DFT code", "qualified_as": {"Sommerfeld coefficient": "in its own ferromagnetic order"}, "values": {"Sommerfeld coefficient": 11.8}, "minus_measured": {"Sommerfeld coefficient": -22.5}, "volume_above_measured_percent": 1.7, "magnetic_order": "ferromagnetic", "vCPU_hours": 0.43, "longest_run": "Our DFT code, revPBE single point (6 atoms, 441 k-points, spin-polarised, light settings): 73 s on 4 vCPUs (Intel Xeon)"}, {"method": "RPBE's bands alone, averaged over about 0.1 eV", "program": "our DFT code", "qualified_as": {"Sommerfeld coefficient": "in its own ferromagnetic order"}, "values": {"Sommerfeld coefficient": 11.9}, "minus_measured": {"Sommerfeld coefficient": -22.4}, "volume_above_measured_percent": 2.5, "magnetic_order": "ferromagnetic", "vCPU_hours": 0.54, "longest_run": "Our DFT code, RPBE single point (6 atoms, 441 k-points, spin-polarised, light settings): 2.3 min on 4 vCPUs (Intel Xeon)"}], "GGAs with dispersion forces": [{"method": "BEEF-vdW's bands alone, averaged over about 0.1 eV", "program": "VASP 6.6.1", "qualified_as": {"Sommerfeld coefficient": "in its own ferromagnetic order"}, "values": {"Sommerfeld coefficient": 11.6}, "minus_measured": {"Sommerfeld coefficient": -22.7}, "volume_above_measured_percent": 1.9, "magnetic_order": "ferromagnetic"}, {"method": "optB86b-vdW's bands alone, averaged over about 0.1 eV", "program": "VASP 6.6.1", "qualified_as": {"Sommerfeld coefficient": "in its own ferromagnetic order"}, "values": {"Sommerfeld coefficient": 12.3}, "minus_measured": {"Sommerfeld coefficient": -22.0}, "volume_above_measured_percent": -3.1, "magnetic_order": "ferromagnetic"}, {"method": "optB88-vdW's bands alone, averaged over about 0.1 eV", "program": "VASP 6.6.1", "qualified_as": {"Sommerfeld coefficient": "in its own ferromagnetic order"}, "values": {"Sommerfeld coefficient": 12.3}, "minus_measured": {"Sommerfeld coefficient": -22.0}, "volume_above_measured_percent": -1.1, "magnetic_order": "ferromagnetic"}, {"method": "PBE+D3's bands alone, averaged over about 0.1 eV", "program": "our DFT code", "qualified_as": {"Sommerfeld coefficient": "in its own ferromagnetic order"}, "values": {"Sommerfeld coefficient": 11.8}, "minus_measured": {"Sommerfeld coefficient": -22.5}, "volume_above_measured_percent": -4.2, "magnetic_order": "ferromagnetic", "vCPU_hours": 0.46, "longest_run": "Our DFT code, PBE+D3 single point (6 atoms, 441 k-points, spin-polarised, light settings): 49 s on 4 vCPUs (AMD EPYC)"}, {"method": "rev-vdW-DF2's bands alone, averaged over about 0.1 eV", "program": "VASP 6.6.1", "qualified_as": {"Sommerfeld coefficient": "in its own ferromagnetic order"}, "values": {"Sommerfeld coefficient": 12.5}, "minus_measured": {"Sommerfeld coefficient": -21.8}, "volume_above_measured_percent": -2.6, "magnetic_order": "ferromagnetic"}, {"method": "revPBE+D3's bands alone, averaged over about 0.1 eV", "program": "our DFT code", "qualified_as": {"Sommerfeld coefficient": "in its own ferromagnetic order"}, "values": {"Sommerfeld coefficient": 11.4}, "minus_measured": {"Sommerfeld coefficient": -22.9}, "volume_above_measured_percent": -5.3, "magnetic_order": "ferromagnetic", "vCPU_hours": 0.37, "longest_run": "Our DFT code, revPBE+D3 single point (6 atoms, 441 k-points, spin-polarised, light settings): 65 s on 4 vCPUs (AMD EPYC)"}, {"method": "rVV10's bands alone, averaged over about 0.1 eV", "program": "VASP 6.6.1", "qualified_as": {"Sommerfeld coefficient": "in its own ferromagnetic order"}, "values": {"Sommerfeld coefficient": 12.2}, "minus_measured": {"Sommerfeld coefficient": -22.1}, "volume_above_measured_percent": 1.4, "magnetic_order": "ferromagnetic"}, {"method": "vdW-DF-cx's bands alone, averaged over about 0.1 eV", "program": "VASP 6.6.1", "qualified_as": {"Sommerfeld coefficient": "in its own ferromagnetic order"}, "values": {"Sommerfeld coefficient": 12.6}, "minus_measured": {"Sommerfeld coefficient": -21.7}, "volume_above_measured_percent": -4.6, "magnetic_order": "ferromagnetic"}, {"method": "vdW-DF2's bands alone, averaged over about 0.1 eV", "program": "VASP 6.6.1", "qualified_as": {"Sommerfeld coefficient": "in its own ferromagnetic order"}, "values": {"Sommerfeld coefficient": 12.6}, "minus_measured": {"Sommerfeld coefficient": -21.7}, "volume_above_measured_percent": 8.2, "magnetic_order": "ferromagnetic"}, {"method": "vdW-DF3-opt2's bands alone, averaged over about 0.1 eV", "program": "VASP 6.6.1", "qualified_as": {"Sommerfeld coefficient": "in its own ferromagnetic order"}, "values": {"Sommerfeld coefficient": 12.6}, "minus_measured": {"Sommerfeld coefficient": -21.7}, "volume_above_measured_percent": -3.0, "magnetic_order": "ferromagnetic"}], "meta-GGAs": [{"method": "LAK's bands alone, averaged over about 0.1 eV", "program": "VASP 6.6.1", "qualified_as": {"Sommerfeld coefficient": "in its own ferromagnetic order"}, "values": {"Sommerfeld coefficient": 9.52}, "minus_measured": {"Sommerfeld coefficient": -24.78}, "volume_above_measured_percent": 3.5, "magnetic_order": "ferromagnetic"}, {"method": "MS2's bands alone, averaged over about 0.1 eV", "program": "VASP 6.6.1", "qualified_as": {"Sommerfeld coefficient": "in its own ferromagnetic order"}, "values": {"Sommerfeld coefficient": 9.12}, "minus_measured": {"Sommerfeld coefficient": -25.18}, "volume_above_measured_percent": -4.8, "magnetic_order": "ferromagnetic"}, {"method": "revTPSS's bands alone, averaged over about 0.1 eV", "program": "VASP 6.6.1", "qualified_as": {"Sommerfeld coefficient": "in its own ferromagnetic order"}, "values": {"Sommerfeld coefficient": 10.6}, "minus_measured": {"Sommerfeld coefficient": -23.7}, "volume_above_measured_percent": -5.4, "magnetic_order": "ferromagnetic"}, {"method": "r²SCAN's bands alone, averaged over about 0.1 eV", "program": "our DFT code", "qualified_as": {"Sommerfeld coefficient": "in its own ferromagnetic order"}, "values": {"Sommerfeld coefficient": 9.86}, "minus_measured": {"Sommerfeld coefficient": -24.44}, "volume_above_measured_percent": -3.3, "magnetic_order": "ferromagnetic", "vCPU_hours": 2.7, "longest_run": "Our DFT code, r²SCAN relaxation (12 atoms, 504 k-points, spin-polarised, 5 steps): 7.2 min on 16 vCPUs (Intel Xeon)"}, {"method": "r²SCAN's bands alone, averaged over about 0.1 eV", "program": "VASP 6.6.1", "qualified_as": {"Sommerfeld coefficient": "in its own ferromagnetic order"}, "values": {"Sommerfeld coefficient": 9.93}, "minus_measured": {"Sommerfeld coefficient": -24.37}, "volume_above_measured_percent": -3.4, "magnetic_order": "ferromagnetic"}, {"method": "r²SCAN+D3's bands alone, averaged over about 0.1 eV", "program": "our DFT code", "qualified_as": {"Sommerfeld coefficient": "in its own ferromagnetic order"}, "values": {"Sommerfeld coefficient": 9.68}, "minus_measured": {"Sommerfeld coefficient": -24.62}, "volume_above_measured_percent": -4.9, "magnetic_order": "ferromagnetic", "vCPU_hours": 1.4, "longest_run": "Our DFT code, r²SCAN+D3 relaxation (12 atoms, 504 k-points, spin-polarised, 5 steps): 2.3 min on 16 vCPUs (Intel Xeon)"}, {"method": "r²SCAN+D4's bands alone, averaged over about 0.1 eV", "program": "our DFT code", "qualified_as": {"Sommerfeld coefficient": "in its own ferromagnetic order"}, "values": {"Sommerfeld coefficient": 9.76}, "minus_measured": {"Sommerfeld coefficient": -24.54}, "volume_above_measured_percent": -4.2, "magnetic_order": "ferromagnetic", "vCPU_hours": 1.4, "longest_run": "Our DFT code, r²SCAN+D4 relaxation (12 atoms, 504 k-points, spin-polarised, 5 steps): 2.5 min on 16 vCPUs (AMD EPYC)"}, {"method": "r²SCAN+rVV10's bands alone, averaged over about 0.1 eV", "program": "our DFT code", "qualified_as": {"Sommerfeld coefficient": "in its own ferromagnetic order"}, "values": {"Sommerfeld coefficient": 9.75}, "minus_measured": {"Sommerfeld coefficient": -24.55}, "volume_above_measured_percent": -4.5, "magnetic_order": "ferromagnetic", "vCPU_hours": 2.7, "longest_run": "Our DFT code, r²SCAN+rVV10 relaxation (12 atoms, 504 k-points, spin-polarised, 5 steps): 5.0 min on 16 vCPUs (Intel Xeon)"}]}, "without_a_value": [{"methods": ["PBE+U in our DFT code"], "why": "Our set-up doesn't run it: PBE+U's Hubbard U and elements' energies were fitted to oxides, and don't hold in an alloy."}, {"methods": ["PBE0 in our DFT code"], "why": "It gave no result. The electrons lost their state as the crystal relaxed in PBE0."}, {"methods": ["SCAN in VASP"], "why": "Our set-up doesn't run it."}, {"methods": ["OFR2 in VASP"], "why": "Our set-up doesn't run it."}]}